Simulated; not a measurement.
{"formula": "WSe2", "space_group": "P6_3/mmc", "property": "permittivity and refractive index", "units": {}, "notes": ["An index that is measured with visible or near-infrared light lies above its long-wavelength limit, and the more so the nearer the light is to the gap.", "The starting structure is a measured one from the Crystallography Open Database, with 6 atoms in the primitive cell.", "The ground states with a U are in PBE+U (U = 6.2 eV on W).", "A method without structure_from relaxed the crystal itself. Its time sums all of its runs on this crystal, with any search of magnetic orders. A method with structure_from starts from that ground state, whose runs its time leaves out, and so does one with relaxed_again_from, which then relaxes the crystal by its own method. Runs on elements and free atoms, which many crystals share, are mostly left out too. Machines differ, so like runs' times can differ severalfold. K-points are counted before symmetry."], "notes_on_several_methods": [{"methods": ["B3LYP, of the electrons alone, at long wavelengths", "PBE0, of the electrons alone, at long wavelengths", "r²SCAN0, of the electrons alone, at long wavelengths", "r²SCANh, of the electrons alone, at long wavelengths"], "note": "Those differ slightly, which adds to the error of any difference between the runs, and can by itself fail a check."}], "caution": "Some of these results are doubtful; see the notes after them.", "measured": [{"quantity": "refractive index in the basal plane", "value": 3.99, "conditions": "roughly, for light of 1,550 nm polarised in the basal plane, by spectroscopic ellipsometry, on an exfoliated multilayer flake", "source": "Munkhbat et al., ACS Photonics, 2022"}, {"quantity": "birefringence", "value": 1.34, "conditions": "roughly, optically negative, for light of 1,550 nm, by spectroscopic ellipsometry, on an exfoliated multilayer flake", "source": "Munkhbat et al., ACS Photonics, 2022"}], "calculated": {"the local density approximation": [{"method": "LDA, of the electrons alone, at long wavelengths", "program": "dft", "structure_from": "LDA", "calculation": "the dielectric response", "qualified_as": {"refractive index in the basal plane": "not at the measured wavelength", "birefringence": "in size; not at the measured wavelength"}, "caution": "Some of these results are doubtful; see the notes after them.", "values": {"refractive index in the basal plane": 3.91, "birefringence": 1.07}, "vCPU_hours": 0.063, "longest_run": "LDA DFPT Γ-point phonons, permittivity and Born charges with their ground state (6 atoms, 243 k-points, 243-point k-mesh for the density and further k-points of its own for the field's response): 57 s on 4 vCPUs (Intel Xeon)"}], "GGAs": [{"method": "BLYP, of the electrons alone, at long wavelengths", "program": "dft", "structure_from": "BLYP", "calculation": "the dielectric response", "qualified_as": {"refractive index in the basal plane": "not at the measured wavelength", "birefringence": "in size; not at the measured wavelength"}, "caution": "Some of these results are doubtful; see the notes after them.", "values": {"refractive index in the basal plane": 2.93, "birefringence": 1.6}, "vCPU_hours": 0.21, "longest_run": "BLYP DFPT Γ-point phonons, permittivity and Born charges with their ground state (6 atoms, 162 k-points, 162-point k-mesh for the density and further k-points of its own for the field's response, cell with vacuum): 47 s on 16 vCPUs (Intel Xeon)", "notes_on_the_results": {"notes": ["In BLYP, whose gaps are usually too narrow, the least direct gap is only 1.30 eV, so the index and the figures that follow from it may be too large.", "No mean frequency of the polar vibrations is given, since the lowest vibration came out imaginary."]}}, {"method": "PBE, of the electrons alone, at long wavelengths", "program": "dft", "structure_from": "PBE", "calculation": "the dielectric response", "qualified_as": {"refractive index in the basal plane": "not at the measured wavelength", "birefringence": "in size; not at the measured wavelength"}, "caution": "Some of these results are doubtful; see the notes after them.", "values": {"refractive index in the basal plane": 3.62, "birefringence": 1.65}, "vCPU_hours": 0.16, "longest_run": "PBE DFPT Γ-point phonons, permittivity and Born charges with their ground state (6 atoms, 128 k-points, 128-point k-mesh for the field's response in a reduced basis): 2.3 min on 4 vCPUs (Intel Xeon)"}, {"method": "PBEsol, of the electrons alone, at long wavelengths", "program": "dft", "structure_from": "PBEsol", "calculation": "the dielectric response", "qualified_as": {"refractive index in the basal plane": "not at the measured wavelength", "birefringence": "in size; not at the measured wavelength"}, "caution": "Some of these results are doubtful; see the notes after them.", "values": {"refractive index in the basal plane": 3.86, "birefringence": 1.22}, "vCPU_hours": 0.066, "longest_run": "PBEsol DFPT Γ-point phonons, permittivity and Born charges with their ground state (6 atoms, 128 k-points, 363-point k-mesh for the density and further k-points of its own for the field's response): 59 s on 4 vCPUs (Intel Xeon)"}, {"method": "revPBE, of the electrons alone, at long wavelengths", "program": "dft", "structure_from": "revPBE", "calculation": "the dielectric response", "qualified_as": {"refractive index in the basal plane": "not at the measured wavelength", "birefringence": "in size; not at the measured wavelength"}, "caution": "Some of these results are doubtful; see the notes after them.", "values": {"refractive index in the basal plane": 3.26, "birefringence": 1.72}, "vCPU_hours": 0.084, "longest_run": "revPBE DFPT Γ-point phonons, permittivity and Born charges with their ground state (6 atoms, 162 k-points, 162-point k-mesh for the density and further k-points of its own for the field's response): 76 s on 4 vCPUs (Intel Xeon)", "notes_on_the_results": {"notes": ["In revPBE, whose gaps are usually too narrow, the least direct gap is only 1.49 eV, so the index and the figures that follow from it may be too large.", "No mean frequency of the polar vibrations is given, since the lowest vibration came out imaginary."]}}, {"method": "RPBE, of the electrons alone, at long wavelengths", "program": "dft", "structure_from": "RPBE", "calculation": "the dielectric response", "qualified_as": {"refractive index in the basal plane": "not at the measured wavelength", "birefringence": "in size; not at the measured wavelength"}, "caution": "Some of these results are doubtful; see the notes after them.", "values": {"refractive index in the basal plane": 3.4, "birefringence": 1.74}, "vCPU_hours": 0.086, "longest_run": "RPBE DFPT Γ-point phonons, permittivity and Born charges with their ground state (6 atoms, 162 k-points, 162-point k-mesh for the density and further k-points of its own for the field's response): 77 s on 4 vCPUs (Intel Xeon)", "notes_on_the_results": {"notes": ["In RPBE, whose gaps are usually too narrow, the least direct gap is only 1.47 eV, so the index and the figures that follow from it may be too large.", "No mean frequency of the polar vibrations is given, since the lowest vibration came out imaginary."]}}], "GGAs with dispersion forces": [{"method": "PBE+D3, of the electrons alone, at long wavelengths", "program": "dft", "structure_from": "PBE+D3", "calculation": "the dielectric response", "qualified_as": {"refractive index in the basal plane": "not at the measured wavelength", "birefringence": "in size; not at the measured wavelength"}, "caution": "Some of these results are doubtful; see the notes after them.", "values": {"refractive index in the basal plane": 3.94, "birefringence": 1.08}, "vCPU_hours": 0.057, "longest_run": "PBE+D3 DFPT Γ-point phonons, permittivity and Born charges with their ground state (6 atoms, 192 k-points, 256-point k-mesh for the field's response in a reduced basis): 51 s on 4 vCPUs (AMD EPYC)"}, {"method": "revPBE+D3, of the electrons alone, at long wavelengths", "program": "dft", "structure_from": "revPBE+D3", "calculation": "the dielectric response", "qualified_as": {"refractive index in the basal plane": "not at the measured wavelength", "birefringence": "in size; not at the measured wavelength"}, "caution": "Some of these results are doubtful; see the notes after them.", "values": {"refractive index in the basal plane": 3.99, "birefringence": 0.913}, "vCPU_hours": 0.053, "longest_run": "revPBE+D3 DFPT Γ-point phonons, permittivity and Born charges with their ground state (6 atoms, 192 k-points, 192-point k-mesh for the density and further k-points of its own for the field's response): 48 s on 4 vCPUs (Intel Xeon)"}], "meta-GGAs": [{"method": "r²SCAN+D3, of the electrons alone, at long wavelengths", "program": "dft", "structure_from": "r²SCAN+D3", "calculation": "the dielectric response", "qualified_as": {"refractive index in the basal plane": "not at the measured wavelength", "birefringence": "in size; not at the measured wavelength"}, "caution": "Some of these results are doubtful; see the notes after them.", "values": {"refractive index in the basal plane": 3.8, "birefringence": 1.26}, "vCPU_hours": 0.04, "longest_run": "r²SCAN+D3 DFPT Γ-point phonons, permittivity and Born charges with their ground state (6 atoms, 128 k-points, 128-point k-mesh for the density and further k-points of its own for the field's response): 36 s on 4 vCPUs (AMD EPYC)"}, {"method": "r²SCAN, of the electrons alone, at long wavelengths", "program": "dft", "structure_from": "r²SCAN+rVV10", "calculation": "the dielectric response", "qualified_as": {"refractive index in the basal plane": "not at the measured wavelength", "birefringence": "in size; not at the measured wavelength"}, "values": {"refractive index in the basal plane": 3.8, "birefringence": 1.28}, "vCPU_hours": 0.17, "longest_run": "r²SCAN DFPT permittivity and Born charges with their ground state (6 atoms, 128 k-points, 128-point k-mesh for the density and further k-points of its own for the field's response): 41 s on 4 vCPUs (Intel Xeon)"}, {"method": "r²SCAN, of the electrons alone, at long wavelengths", "program": "dft", "structure_from": "r²SCAN", "calculation": "the dielectric response", "qualified_as": {"refractive index in the basal plane": "not at the measured wavelength", "birefringence": "in size; not at the measured wavelength"}, "values": {"refractive index in the basal plane": 3.72, "birefringence": 1.43}, "vCPU_hours": 0.081, "longest_run": "r²SCAN DFPT Γ-point phonons, permittivity and Born charges with their ground state (6 atoms, 128 k-points, 128-point k-mesh for the density and further k-points of its own for the field's response): 73 s on 4 vCPUs (Intel Xeon)"}, {"method": "r²SCAN, of the electrons alone, at long wavelengths", "program": "dft", "structure_from": "r²SCAN+D4", "calculation": "the dielectric response", "qualified_as": {"refractive index in the basal plane": "not at the measured wavelength", "birefringence": "in size; not at the measured wavelength"}, "values": {"refractive index in the basal plane": 3.79, "birefringence": 1.31}, "vCPU_hours": 0.12, "longest_run": "r²SCAN+D4 finite-difference Γ-point phonons with their ground state (6 atoms, 128 k-points): 54 s on 4 vCPUs (Intel Xeon)"}], "functionals with a Hubbard U": [{"method": "PBE+U, of the electrons alone, at long wavelengths", "program": "dft", "structure_from": "PBE+U", "calculation": "the dielectric response", "qualified_as": {"refractive index in the basal plane": "not at the measured wavelength", "birefringence": "in size; not at the measured wavelength"}, "caution": "Some of these results are doubtful; see the notes after them.", "values": {"refractive index in the basal plane": 4.81, "birefringence": 2.8}, "vCPU_hours": 0.6, "longest_run": "PBE+U DFPT Γ-point phonons, permittivity and Born charges with their ground state (6 atoms, 363 k-points, 1,024-point non-uniform k-mesh for the field's response in a reduced basis): 2.2 min on 16 vCPUs (Intel Xeon)", "notes_on_the_results": {"notes": ["In PBE+U, whose gaps are usually too narrow, the least direct gap is only 0.78 eV, so the index and the figures that follow from it may be too large."]}}], "hybrid functionals": [{"method": "B3LYP, of the electrons alone, at long wavelengths", "program": "dft", "structure_from": "B3LYP", "calculation": "the dielectric response", "qualified_as": {"refractive index in the basal plane": "not at the measured wavelength", "birefringence": "in size; not at the measured wavelength"}, "notes": ["The force constants come from a coarser k-mesh than usual, and are corrected by the change that r²SCAN shows between the two."], "caution": "Some of these results are doubtful; see the notes after them.", "values": {"refractive index in the basal plane": 2.97, "birefringence": 1.58}, "vCPU_hours": 2.4, "longest_run": "B3LYP DFPT Γ-point phonons with their ground state (6 atoms, 98 k-points): 2.6 min on 32 vCPUs (AMD EPYC)"}, {"method": "HSE06+D3, of the electrons alone, at long wavelengths", "program": "dft", "structure_from": "HSE06+D3", "calculation": "the dielectric response", "qualified_as": {"refractive index in the basal plane": "not at the measured wavelength", "birefringence": "in size; not at the measured wavelength"}, "notes": ["The force constants come from a coarser k-mesh than usual, and are corrected by the change that r²SCAN shows between the two."], "values": {"refractive index in the basal plane": 3.8, "birefringence": 1.0}, "vCPU_hours": 5.5, "longest_run": "HSE06 DFPT permittivity and Born charges with their ground state (6 atoms, 72 k-points, 576-point k-mesh for the field's response in a reduced basis, 50-point k-mesh for the exact exchange in that response): 8.1 min on 32 vCPUs (Intel Xeon)"}, {"method": "HSE06, of the electrons alone, at long wavelengths", "program": "dft", "structure_from": "HSE06", "calculation": "the dielectric response", "qualified_as": {"refractive index in the basal plane": "not at the measured wavelength", "birefringence": "in size; not at the measured wavelength"}, "caution": "Some of these results are doubtful; see the notes after them.", "values": {"refractive index in the basal plane": 3.52, "birefringence": 1.52}, "vCPU_hours": 5.8, "longest_run": "HSE06 DFPT permittivity and Born charges with their ground state (6 atoms, 54 k-points, 1,344-point k-mesh for the field's response in a reduced basis, 16-point k-mesh for the exact exchange in that response): 8.1 min on 32 vCPUs (AMD EPYC)"}, {"method": "HSEsol, of the electrons alone, at long wavelengths", "program": "dft", "structure_from": "HSEsol", "calculation": "the dielectric response", "qualified_as": {"refractive index in the basal plane": "not at the measured wavelength", "birefringence": "in size; not at the measured wavelength"}, "caution": "Some of these results are doubtful; see the notes after them.", "values": {"refractive index in the basal plane": 3.67, "birefringence": 1.28}, "vCPU_hours": 5.0, "longest_run": "HSEsol DFPT permittivity and Born charges with their ground state (6 atoms, 72 k-points, 128-point k-mesh for the field's response in a reduced basis, 50-point k-mesh for the exact exchange in that response): 7.4 min on 32 vCPUs (AMD EPYC)"}, {"method": "PBE0, of the electrons alone, at long wavelengths", "program": "dft", "structure_from": "PBE0", "calculation": "the dielectric response", "qualified_as": {"refractive index in the basal plane": "not at the measured wavelength", "birefringence": "in size; not at the measured wavelength"}, "caution": "Some of these results are doubtful; see the notes after them.", "values": {"refractive index in the basal plane": 3.49, "birefringence": 1.51}, "vCPU_hours": 1.9, "longest_run": "PBE0 DFPT permittivity and Born charges with their ground state (6 atoms, 54 k-points): 3.2 min on 16 vCPUs (Intel Xeon)"}, {"method": "r²SCAN+rVV10 with independent particles and HSE06's gap, at long wavelengths", "program": "dft", "structure_from": "r²SCAN+rVV10", "calculation": "an absorption spectrum", "qualified_as": {"refractive index": "a mean over directions; not at the measured wavelength", "birefringence": "in size; not at the measured wavelength"}, "values": {"refractive index": 3.44, "birefringence": 0.666}, "vCPU_hours": 0.21, "longest_run": "r²SCAN+rVV10 single point with independent-particle optics (6 atoms, 243 k-points, 35 empty bands): 2.4 min on 4 vCPUs (AMD EPYC)"}, {"method": "r²SCAN0, of the electrons alone, at long wavelengths", "program": "dft", "structure_from": "r²SCAN0", "calculation": "the dielectric response", "qualified_as": {"refractive index in the basal plane": "not at the measured wavelength", "birefringence": "in size; not at the measured wavelength"}, "caution": "Some of these results are doubtful; see the notes after them.", "values": {"refractive index in the basal plane": 3.6, "birefringence": 1.4}, "vCPU_hours": 1.2, "longest_run": "r²SCAN0 DFPT Γ-point phonons with their ground state (6 atoms, 128 k-points): 88 s on 32 vCPUs (AMD EPYC)"}, {"method": "r²SCANh, of the electrons alone, at long wavelengths", "program": "dft", "structure_from": "r²SCANh", "calculation": "the dielectric response", "qualified_as": {"refractive index in the basal plane": "not at the measured wavelength", "birefringence": "in size; not at the measured wavelength"}, "caution": "Some of these results are doubtful; see the notes after them.", "values": {"refractive index in the basal plane": 3.65, "birefringence": 1.4}, "vCPU_hours": 2.0, "longest_run": "r²SCANh DFPT Γ-point phonons with their ground state (6 atoms, 128 k-points): 2.5 min on 32 vCPUs (Intel Xeon)"}]}, "without_a_value": [{"methods": ["a repeat of the dielectric response, on r²SCAN+rVV10"], "why": "It ran, and gave no value of this that we count. Its report says: The second code's response to finite fields didn't converge."}], "notes_on_the_results": {"notes_on_several_methods": [{"methods": ["LDA, of the electrons alone, at long wavelengths", "BLYP, of the electrons alone, at long wavelengths", "PBE, of the electrons alone, at long wavelengths", "PBEsol, of the electrons alone, at long wavelengths", "revPBE, of the electrons alone, at long wavelengths", "RPBE, of the electrons alone, at long wavelengths", "PBE+D3, of the electrons alone, at long wavelengths", "revPBE+D3, of the electrons alone, at long wavelengths", "r²SCAN+D3, of the electrons alone, at long wavelengths", "r²SCAN, of the electrons alone, at long wavelengths in the DFT code, on the structure from r²SCAN", "PBE+U, of the electrons alone, at long wavelengths"], "note": "The k-mesh may be coarse for the vibrations. It wasn't refined further, since a small error in their forces would change the static permittivity by under 4%."}, {"methods": ["BLYP, of the electrons alone, at long wavelengths", "revPBE, of the electrons alone, at long wavelengths", "RPBE, of the electrons alone, at long wavelengths", "B3LYP, of the electrons alone, at long wavelengths"], "note": "Its relaxation moved far from the starting structure, so its bonding may differ from the real crystal's."}, {"methods": ["BLYP, of the electrons alone, at long wavelengths", "PBE, of the electrons alone, at long wavelengths", "PBEsol, of the electrons alone, at long wavelengths", "revPBE, of the electrons alone, at long wavelengths", "RPBE, of the electrons alone, at long wavelengths", "r²SCAN, of the electrons alone, at long wavelengths in the DFT code, on the structure from r²SCAN", "PBE+U, of the electrons alone, at long wavelengths", "B3LYP, of the electrons alone, at long wavelengths", "HSE06, of the electrons alone, at long wavelengths", "HSEsol, of the electrons alone, at long wavelengths", "PBE0, of the electrons alone, at long wavelengths", "r²SCAN0, of the electrons alone, at long wavelengths", "r²SCANh, of the electrons alone, at long wavelengths"], "note": "The lowest frequency is too near zero to tell whether the crystal would distort, since for such a vibration a real one under 20 cm⁻¹ can't be told from an imaginary one."}, {"methods": ["BLYP, of the electrons alone, at long wavelengths", "PBE, of the electrons alone, at long wavelengths", "revPBE, of the electrons alone, at long wavelengths", "RPBE, of the electrons alone, at long wavelengths", "PBE+U, of the electrons alone, at long wavelengths", "B3LYP, of the electrons alone, at long wavelengths"], "note": "Its layers, chains or molecules are all but unbound in this functional, so its volume probably depends on where the relaxation stopped."}, {"methods": ["B3LYP, of the electrons alone, at long wavelengths", "PBE0, of the electrons alone, at long wavelengths", "r²SCAN0, of the electrons alone, at long wavelengths", "r²SCANh, of the electrons alone, at long wavelengths"], "note": "The field's k-mesh was a little too coarse. So the response is corrected by two thirds of the change that r²SCAN shows from that mesh to a converged one, since HSE06's electronic permittivity changed by about that share in our tests."}]}}